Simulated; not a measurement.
{"formula": "BaH2", "space_group": "Pnma", "property": "cell", "units": {"volume": "Å³ per atom", "a": "Å", "b": "Å", "c": "Å"}, "notes": ["The measured volume is a single paper's, mostly at room temperature, and other papers' can differ from it by 1 or 2%.", "A calculated cell leaves out zero-point and thermal expansion, unless its method names them.", "The starting structure is a measured one from the Crystallography Open Database, with 12 atoms in the primitive cell.", "A method without structure_from relaxed the crystal itself. Its time sums all of its runs on this crystal, with any search of magnetic orders. A method with structure_from starts from that ground state, whose runs its time leaves out, and so does one with relaxed_again_from, which then relaxes the crystal by its own method. Runs on elements and free atoms, which many crystals share, are mostly left out too. Machines differ, so like runs' times can differ severalfold. K-points are counted before symmetry."], "measured": [{"quantity": "volume", "value": 18.54, "conditions": "at an unlisted temperature", "source": "Zeitschrift für Kristallographie 209, 458, 1994; COD 8103886"}, {"quantity": "a", "value": 6.792, "conditions": "at an unlisted temperature", "source": "Zeitschrift für Kristallographie 209, 458, 1994; COD 8103886"}, {"quantity": "b", "value": 4.168, "conditions": "at an unlisted temperature", "source": "Zeitschrift für Kristallographie 209, 458, 1994; COD 8103886"}, {"quantity": "c", "value": 7.858, "conditions": "at an unlisted temperature", "source": "Zeitschrift für Kristallographie 209, 458, 1994; COD 8103886"}], "calculated": {"learned potentials": [{"method": "MACE-MPA-0 (a learned potential that was trained on PBE), at its own relaxed structure and not DFT's", "program": "UPET 0.3.1; MACE 0.3.16; ASE 3.30", "calculation": "a look by learned potentials", "values": {"volume": 18.33}, "minus_measured": {"volume": -0.21}, "vCPU_hours": 0.24, "longest_run": "The learned potentials MACE-MPA-0, PET-MAD, PET-OMat and PET-OMATPES, relaxation in each (12 atoms): 34 s on 4 vCPUs (AMD EPYC)", "time_is_shared_with": ["PET-MAD", "PET-OMATPES", "PET-OMat"]}, {"method": "PET-MAD (a learned potential that was trained on r²SCAN), at its own relaxed structure and not DFT's", "program": "UPET 0.3.1; MACE 0.3.16; ASE 3.30", "calculation": "a look by learned potentials", "values": {"volume": 18.44}, "minus_measured": {"volume": -0.1}, "vCPU_hours": 0.24, "longest_run": "The learned potentials MACE-MPA-0, PET-MAD, PET-OMat and PET-OMATPES, relaxation in each (12 atoms): 34 s on 4 vCPUs (AMD EPYC)", "time_is_shared_with": ["PET-OMATPES", "PET-OMat", "MACE-MPA-0"]}, {"method": "PET-OMat (a learned potential that was trained on PBE), at its own relaxed structure and not DFT's", "program": "UPET 0.3.1; MACE 0.3.16; ASE 3.30", "calculation": "a look by learned potentials", "values": {"volume": 18.78}, "minus_measured": {"volume": 0.24}, "vCPU_hours": 0.24, "longest_run": "The learned potentials MACE-MPA-0, PET-MAD, PET-OMat and PET-OMATPES, relaxation in each (12 atoms): 34 s on 4 vCPUs (AMD EPYC)", "time_is_shared_with": ["PET-MAD", "PET-OMATPES", "MACE-MPA-0"]}, {"method": "PET-OMATPES (a learned potential that was trained on r²SCAN), at its own relaxed structure and not DFT's", "program": "UPET 0.3.1; MACE 0.3.16; ASE 3.30", "calculation": "a look by learned potentials", "values": {"volume": 18.22}, "minus_measured": {"volume": -0.32}, "vCPU_hours": 0.24, "longest_run": "The learned potentials MACE-MPA-0, PET-MAD, PET-OMat and PET-OMATPES, relaxation in each (12 atoms): 34 s on 4 vCPUs (AMD EPYC)", "time_is_shared_with": ["PET-MAD", "PET-OMat", "MACE-MPA-0"]}], "the local density approximation": [{"method": "LDA", "program": "our DFT code", "values": {"volume": 16.93, "a": 6.525, "b": 4.077, "c": 7.635}, "minus_measured": {"volume": -1.61, "a": -0.267, "b": -0.091, "c": -0.223}, "volume_above_measured_percent": -8.7, "vCPU_hours": 0.072, "longest_run": "Our DFT code, LDA single point with band energies (12 atoms, 54 k-points, bands at 80 k-points): 17 s on 4 vCPUs (Intel Xeon)"}], "GGAs": [{"method": "AM05", "program": "VASP 6.6.1", "values": {"volume": 17.99, "a": 6.737, "b": 4.128, "c": 7.762}, "minus_measured": {"volume": -0.55, "a": -0.055, "b": -0.04, "c": -0.096}, "volume_above_measured_percent": -3.0}, {"method": "BLYP", "program": "our DFT code", "values": {"volume": 19.5, "a": 6.978, "b": 4.2, "c": 7.984}, "minus_measured": {"volume": 0.96, "a": 0.186, "b": 0.032, "c": 0.126}, "volume_above_measured_percent": 5.2, "vCPU_hours": 0.079, "longest_run": "Our DFT code, BLYP single point with band energies (12 atoms, 54 k-points, bands at 69 k-points): 19 s on 4 vCPUs (Intel Xeon)"}, {"method": "PBE", "program": "VASP 6.6.1", "values": {"volume": 18.54, "a": 6.826, "b": 4.155, "c": 7.845}, "minus_measured": {"volume": 0.0, "a": 0.034, "b": -0.013, "c": -0.013}, "volume_above_measured_percent": 0.0}, {"method": "PBE", "program": "our DFT code", "values": {"volume": 18.54, "a": 6.822, "b": 4.157, "c": 7.845}, "minus_measured": {"volume": 0.0, "a": 0.03, "b": -0.011, "c": -0.013}, "volume_above_measured_percent": 0.0, "vCPU_hours": 0.077, "longest_run": "Our DFT code, PBE single point with band energies (12 atoms, 54 k-points, bands at 86 k-points): 19 s on 4 vCPUs (Intel Xeon)"}, {"method": "PBEsol", "program": "our DFT code", "values": {"volume": 17.54, "a": 6.639, "b": 4.113, "c": 7.709}, "minus_measured": {"volume": -1.0, "a": -0.153, "b": -0.055, "c": -0.149}, "volume_above_measured_percent": -5.4, "vCPU_hours": 0.087, "longest_run": "Our DFT code, PBEsol single point with band energies (12 atoms, 54 k-points, bands at 85 k-points): 19 s on 4 vCPUs (Intel Xeon)"}, {"method": "PBEsol", "program": "VASP 6.6.1", "values": {"volume": 17.56, "a": 6.653, "b": 4.107, "c": 7.712}, "minus_measured": {"volume": -0.98, "a": -0.139, "b": -0.061, "c": -0.146}, "volume_above_measured_percent": -5.3}, {"method": "revPBE", "program": "our DFT code", "values": {"volume": 19.21, "a": 6.925, "b": 4.2, "c": 7.927}, "minus_measured": {"volume": 0.67, "a": 0.133, "b": 0.032, "c": 0.069}, "volume_above_measured_percent": 3.6, "vCPU_hours": 0.074, "longest_run": "Our DFT code, revPBE single point with band energies (12 atoms, 54 k-points, bands at 69 k-points): 14 s on 4 vCPUs (Intel Xeon)"}, {"method": "RPBE", "program": "our DFT code", "values": {"volume": 19.46, "a": 6.96, "b": 4.217, "c": 7.955}, "minus_measured": {"volume": 0.92, "a": 0.168, "b": 0.049, "c": 0.097}, "volume_above_measured_percent": 5.0, "vCPU_hours": 0.073, "longest_run": "Our DFT code, RPBE single point with band energies (12 atoms, 54 k-points, bands at 69 k-points): 14 s on 4 vCPUs (Intel Xeon)"}], "GGAs with dispersion forces": [{"method": "BEEF-vdW", "program": "VASP 6.6.1", "values": {"volume": 19.07, "a": 6.902, "b": 4.179, "c": 7.933}, "minus_measured": {"volume": 0.53, "a": 0.11, "b": 0.011, "c": 0.075}, "volume_above_measured_percent": 2.9}, {"method": "optB86b-vdW", "program": "VASP 6.6.1", "values": {"volume": 18.0, "a": 6.725, "b": 4.116, "c": 7.805}, "minus_measured": {"volume": -0.54, "a": -0.067, "b": -0.052, "c": -0.053}, "volume_above_measured_percent": -2.9}, {"method": "optB88-vdW", "program": "VASP 6.6.1", "values": {"volume": 18.2, "a": 6.76, "b": 4.12, "c": 7.84}, "minus_measured": {"volume": -0.34, "a": -0.032, "b": -0.048, "c": -0.018}, "volume_above_measured_percent": -1.8}, {"method": "PBE+D3", "program": "our DFT code", "values": {"volume": 17.85, "a": 6.7, "b": 4.118, "c": 7.761}, "minus_measured": {"volume": -0.69, "a": -0.092, "b": -0.05, "c": -0.097}, "volume_above_measured_percent": -3.7, "vCPU_hours": 0.076, "longest_run": "Our DFT code, PBE+D3 single point (12 atoms, 200 k-points): 16 s on 4 vCPUs (Intel Xeon)"}, {"method": "rev-vdW-DF2", "program": "VASP 6.6.1", "values": {"volume": 18.09, "a": 6.742, "b": 4.119, "c": 7.817}, "minus_measured": {"volume": -0.45, "a": -0.05, "b": -0.049, "c": -0.041}, "volume_above_measured_percent": -2.4}, {"method": "revPBE+D3", "program": "our DFT code", "values": {"volume": 17.93, "a": 6.709, "b": 4.128, "c": 7.768}, "minus_measured": {"volume": -0.61, "a": -0.083, "b": -0.04, "c": -0.09}, "volume_above_measured_percent": -3.3, "vCPU_hours": 0.077, "longest_run": "Our DFT code, revPBE+D3 single point with band energies (12 atoms, 54 k-points, bands at 85 k-points): 19 s on 4 vCPUs (Intel Xeon)"}, {"method": "rVV10", "program": "VASP 6.6.1", "values": {"volume": 18.37, "a": 6.791, "b": 4.134, "c": 7.853}, "minus_measured": {"volume": -0.17, "a": -0.001, "b": -0.034, "c": -0.005}, "volume_above_measured_percent": -0.9}, {"method": "vdW-DF-cx", "program": "VASP 6.6.1", "values": {"volume": 17.8, "a": 6.68, "b": 4.117, "c": 7.766}, "minus_measured": {"volume": -0.74, "a": -0.112, "b": -0.051, "c": -0.092}, "volume_above_measured_percent": -4.0}, {"method": "vdW-DF2", "program": "VASP 6.6.1", "values": {"volume": 19.52, "a": 6.969, "b": 4.194, "c": 8.013}, "minus_measured": {"volume": 0.98, "a": 0.177, "b": 0.026, "c": 0.155}, "volume_above_measured_percent": 5.3}, {"method": "vdW-DF3-opt2", "program": "VASP 6.6.1", "values": {"volume": 17.96, "a": 6.72, "b": 4.115, "c": 7.796}, "minus_measured": {"volume": -0.58, "a": -0.072, "b": -0.053, "c": -0.062}, "volume_above_measured_percent": -3.1}], "meta-GGAs": [{"method": "LAK", "program": "VASP 6.6.1", "values": {"volume": 19.07, "a": 6.896, "b": 4.171, "c": 7.956}, "minus_measured": {"volume": 0.53, "a": 0.104, "b": 0.003, "c": 0.098}, "volume_above_measured_percent": 2.9}, {"method": "MS2", "program": "VASP 6.6.1", "values": {"volume": 18.36, "a": 6.793, "b": 4.146, "c": 7.822}, "minus_measured": {"volume": -0.18, "a": 0.001, "b": -0.022, "c": -0.036}, "volume_above_measured_percent": -1.0}, {"method": "revTPSS", "program": "VASP 6.6.1", "values": {"volume": 18.21, "a": 6.74, "b": 4.154, "c": 7.805}, "minus_measured": {"volume": -0.33, "a": -0.052, "b": -0.014, "c": -0.053}, "volume_above_measured_percent": -1.8}, {"method": "r²SCAN", "program": "our DFT code", "values": {"volume": 18.51, "a": 6.806, "b": 4.147, "c": 7.867}, "minus_measured": {"volume": -0.03, "a": 0.014, "b": -0.021, "c": 0.009}, "volume_above_measured_percent": -0.2, "vCPU_hours": 0.07, "longest_run": "Our DFT code, r²SCAN single point with band energies (12 atoms, 54 k-points, bands at 41 k-points): 11 s on 4 vCPUs (AMD EPYC)"}, {"method": "r²SCAN", "program": "VASP 6.6.1", "values": {"volume": 18.51, "a": 6.806, "b": 4.148, "c": 7.867}, "minus_measured": {"volume": -0.03, "a": 0.014, "b": -0.02, "c": 0.009}, "volume_above_measured_percent": -0.2}, {"method": "r²SCAN", "program": "ABINIT 10.8.3", "values": {"volume": 18.73, "a": 6.839, "b": 4.16, "c": 7.901}, "minus_measured": {"volume": 0.19, "a": 0.047, "b": -0.008, "c": 0.043}, "volume_above_measured_percent": 1.0}, {"method": "r²SCAN+D3", "program": "our DFT code", "values": {"volume": 18.17, "a": 6.747, "b": 4.131, "c": 7.821}, "minus_measured": {"volume": -0.37, "a": -0.045, "b": -0.037, "c": -0.037}, "volume_above_measured_percent": -2.0, "vCPU_hours": 0.077, "longest_run": "Our DFT code, r²SCAN+D3 single point (12 atoms, 200 k-points): 14 s on 4 vCPUs (Intel Xeon)"}, {"method": "r²SCAN+D4", "program": "our DFT code", "values": {"volume": 18.18, "a": 6.754, "b": 4.133, "c": 7.817}, "minus_measured": {"volume": -0.36, "a": -0.038, "b": -0.035, "c": -0.041}, "volume_above_measured_percent": -1.9, "vCPU_hours": 0.089, "longest_run": "Our DFT code, r²SCAN+D4 single point (12 atoms, 200 k-points): 13 s on 4 vCPUs (Intel Xeon)"}, {"method": "r²SCAN+rVV10", "program": "our DFT code", "values": {"volume": 18.15, "a": 6.738, "b": 4.133, "c": 7.821}, "minus_measured": {"volume": -0.39, "a": -0.054, "b": -0.035, "c": -0.037}, "volume_above_measured_percent": -2.1, "vCPU_hours": 0.078, "longest_run": "Our DFT code, r²SCAN+rVV10 single point (12 atoms, 200 k-points): 15 s on 4 vCPUs (Intel Xeon)"}, {"method": "SCAN", "program": "VASP 6.6.1", "values": {"volume": 18.4, "a": 6.793, "b": 4.138, "c": 7.856}, "minus_measured": {"volume": -0.14, "a": 0.001, "b": -0.03, "c": -0.002}, "volume_above_measured_percent": -0.7}], "hybrid functionals": [{"method": "B3LYP", "program": "our DFT code", "values": {"volume": 19.17, "a": 6.936, "b": 4.172, "c": 7.952}, "minus_measured": {"volume": 0.63, "a": 0.144, "b": 0.004, "c": 0.094}, "volume_above_measured_percent": 3.4, "vCPU_hours": 0.17, "longest_run": "Our DFT code, r²SCAN single point with band energies (12 atoms, 54 k-points, bands at 69 k-points): 17 s on 4 vCPUs (Intel Xeon)"}, {"method": "HSE06", "program": "our DFT code", "values": {"volume": 18.45, "a": 6.812, "b": 4.147, "c": 7.836}, "minus_measured": {"volume": -0.09, "a": 0.02, "b": -0.021, "c": -0.022}, "volume_above_measured_percent": -0.5, "vCPU_hours": 0.18, "longest_run": "Our DFT code, r²SCAN single point (12 atoms, 200 k-points): 15 s on 4 vCPUs (Intel Xeon)"}, {"method": "HSE06", "program": "VASP 6.6.1", "values": {"volume": 18.47, "a": 6.822, "b": 4.141, "c": 7.844}, "minus_measured": {"volume": -0.07, "a": 0.03, "b": -0.027, "c": -0.014}, "volume_above_measured_percent": -0.4}, {"method": "HSE06+D3", "program": "our DFT code", "values": {"volume": 17.42, "a": 6.635, "b": 4.088, "c": 7.705}, "minus_measured": {"volume": -1.12, "a": -0.157, "b": -0.08, "c": -0.153}, "volume_above_measured_percent": -6.1, "vCPU_hours": 0.2, "longest_run": "Our DFT code, r²SCAN+rVV10 single point (12 atoms, 200 k-points): 15 s on 4 vCPUs (Intel Xeon)"}, {"method": "HSEsol", "program": "our DFT code", "values": {"volume": 17.76, "a": 6.697, "b": 4.107, "c": 7.75}, "minus_measured": {"volume": -0.78, "a": -0.095, "b": -0.061, "c": -0.108}, "volume_above_measured_percent": -4.2, "vCPU_hours": 0.5, "longest_run": "Our DFT code, HSEsol relaxation (12 atoms, 16 k-points, 6 steps): 51 s on 16 vCPUs (AMD EPYC)"}, {"method": "PBE0", "program": "our DFT code", "values": {"volume": 18.44, "a": 6.808, "b": 4.148, "c": 7.836}, "minus_measured": {"volume": -0.1, "a": 0.016, "b": -0.02, "c": -0.022}, "volume_above_measured_percent": -0.5, "vCPU_hours": 0.24, "longest_run": "Our DFT code, PBE0 relaxation (12 atoms, 16 k-points, 4 steps): 15 s on 16 vCPUs (AMD EPYC)"}, {"method": "r²SCAN0", "program": "our DFT code", "values": {"volume": 18.51, "a": 6.806, "b": 4.147, "c": 7.867}, "minus_measured": {"volume": -0.03, "a": 0.014, "b": -0.021, "c": 0.009}, "volume_above_measured_percent": -0.2, "vCPU_hours": 0.2, "longest_run": "Our DFT code, r²SCAN single point with band energies (12 atoms, 54 k-points, bands at 41 k-points): 17 s on 4 vCPUs (Intel Xeon)"}, {"method": "r²SCANh", "program": "our DFT code", "values": {"volume": 18.51, "a": 6.806, "b": 4.147, "c": 7.867}, "minus_measured": {"volume": -0.03, "a": 0.014, "b": -0.021, "c": 0.009}, "volume_above_measured_percent": -0.2, "vCPU_hours": 0.18, "longest_run": "Our DFT code, r²SCAN single point with band energies (12 atoms, 54 k-points, bands at 41 k-points): 17 s on 4 vCPUs (Intel Xeon)"}]}, "without_a_value": [{"methods": ["r²SCAN-L in VASP"], "why": "Our set-up doesn't run it."}, {"methods": ["OFR2 in VASP"], "why": "Our set-up doesn't run it."}]}